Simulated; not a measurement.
{"formula": "BaSnO3", "space_group": "Pm-3m", "property": "permittivity and refractive index", "units": {}, "notes": ["The starting structure is a measured one from the Crystallography Open Database, with 5 atoms in the primitive cell.", "A method without structure_from relaxed the crystal itself. Its time sums all of its runs on this crystal, with any search of magnetic orders. A method with structure_from starts from that ground state, whose runs its time leaves out, and so does one with relaxed_again_from, which then relaxes the crystal by its own method. Runs on elements and free atoms, which many crystals share, are mostly left out too. Machines differ, so like runs' times can differ severalfold. K-points are counted before symmetry."], "caution": "Some of these results are doubtful; see the notes after them.", "measured": [{"quantity": "electronic permittivity", "value": 4.3, "conditions": "roughly, for light of 0.75 eV, at room temperature, by spectroscopic ellipsometry, on a single crystal", "source": "Luo et al., arXiv:1204.4657, 2012"}], "calculated": {"the local density approximation": [{"method": "LDA", "program": "our DFT code", "structure_from": "LDA", "calculation": "the dielectric response", "caution": "Some of these results are doubtful; see the notes after them.", "values": {"electronic permittivity": 4.78}, "minus_measured": {"electronic permittivity": 0.48}, "vCPU_hours": 0.23, "longest_run": "Our DFT code, LDA DFPT Γ-point phonons, permittivity and Born charges with their ground state (5 atoms, 256 k-points, 256-point k-mesh for the field's response in a reduced basis): 3.5 min on 4 vCPUs (Intel Xeon)"}], "GGAs": [{"method": "PBE", "program": "our DFT code", "structure_from": "PBE", "calculation": "the dielectric response", "caution": "Some of these results are doubtful; see the notes after them.", "values": {"electronic permittivity": 5.21}, "minus_measured": {"electronic permittivity": 0.91}, "vCPU_hours": 0.13, "longest_run": "Our DFT code, PBE DFPT Γ-point phonons, permittivity and Born charges with their ground state (5 atoms, 500 k-points, 1,152-point non-uniform k-mesh for the field's response in a reduced basis): 1.9 min on 4 vCPUs (Intel Xeon)", "notes_on_the_results": {"notes": ["In PBE, whose gaps are usually too narrow, the least direct gap is only 0.97 eV, so the index and the figures that follow from it may be too large."]}}, {"method": "PBEsol", "program": "our DFT code", "structure_from": "PBEsol", "calculation": "the dielectric response", "caution": "Some of these results are doubtful; see the notes after them.", "values": {"electronic permittivity": 4.96}, "minus_measured": {"electronic permittivity": 0.66}, "vCPU_hours": 0.11, "longest_run": "Our DFT code, PBEsol DFPT Γ-point phonons, permittivity and Born charges with their ground state (5 atoms, 500 k-points, 600-point k-mesh for the field's response in a reduced basis): 1.7 min on 4 vCPUs (Intel Xeon)", "notes_on_the_results": {"notes": ["In PBEsol, whose gaps are usually too narrow, the least direct gap is only 1.34 eV, so the index and the figures that follow from it may be too large."]}}, {"method": "revPBE", "program": "our DFT code", "structure_from": "revPBE", "calculation": "the dielectric response", "caution": "Some of these results are doubtful; see the notes after them.", "values": {"electronic permittivity": 5.42}, "minus_measured": {"electronic permittivity": 1.12}, "vCPU_hours": 0.13, "longest_run": "Our DFT code, revPBE DFPT Γ-point phonons, permittivity and Born charges with their ground state (5 atoms, 500 k-points, 1,152-point non-uniform k-mesh for the field's response in a reduced basis): 1.9 min on 4 vCPUs (Intel Xeon)", "notes_on_the_results": {"notes": ["In revPBE, whose gaps are usually too narrow, the least direct gap is only 0.80 eV, so the index and the figures that follow from it may be too large."]}}, {"method": "RPBE", "program": "our DFT code", "structure_from": "RPBE", "calculation": "the dielectric response", "caution": "Some of these results are doubtful; see the notes after them.", "values": {"electronic permittivity": 5.52}, "minus_measured": {"electronic permittivity": 1.22}, "vCPU_hours": 0.13, "longest_run": "Our DFT code, RPBE DFPT Γ-point phonons, permittivity and Born charges with their ground state (5 atoms, 500 k-points, 1,152-point non-uniform k-mesh for the field's response in a reduced basis): 2.0 min on 4 vCPUs (Intel Xeon)", "notes_on_the_results": {"notes": ["In RPBE, whose gaps are usually too narrow, the least direct gap is only 0.73 eV, so the index and the figures that follow from it may be too large."]}}], "GGAs with dispersion forces": [{"method": "PBE+D3", "program": "our DFT code", "structure_from": "PBE+D3", "calculation": "the dielectric response", "caution": "Some of these results are doubtful; see the notes after them.", "values": {"electronic permittivity": 5.01}, "minus_measured": {"electronic permittivity": 0.71}, "vCPU_hours": 0.14, "longest_run": "Our DFT code, PBE+D3 DFPT Γ-point phonons, permittivity and Born charges with their ground state (5 atoms, 500 k-points, 600-point k-mesh for the field's response in a reduced basis): 2.0 min on 4 vCPUs (Intel Xeon)", "notes_on_the_results": {"notes": ["In PBE+D3, whose gaps are usually too narrow, the least direct gap is only 1.20 eV, so the index and the figures that follow from it may be too large."]}}, {"method": "revPBE+D3", "program": "our DFT code", "structure_from": "revPBE+D3", "calculation": "the dielectric response", "caution": "Some of these results are doubtful; see the notes after them.", "values": {"electronic permittivity": 4.98}, "minus_measured": {"electronic permittivity": 0.68}, "vCPU_hours": 0.38, "longest_run": "Our DFT code, revPBE+D3 DFPT Γ-point phonons, permittivity and Born charges with their ground state (5 atoms, 500 k-points, 600-point k-mesh for the field's response in a reduced basis): 5.7 min on 4 vCPUs (Intel Xeon)", "notes_on_the_results": {"notes": ["In revPBE+D3, whose gaps are usually too narrow, the least direct gap is only 1.22 eV, so the index and the figures that follow from it may be too large."]}}], "meta-GGAs": [{"method": "r²SCAN", "program": "our DFT code", "structure_from": "r²SCAN", "calculation": "the dielectric response", "values": {"electronic permittivity": 4.35}, "minus_measured": {"electronic permittivity": 0.05}, "vCPU_hours": 0.33, "longest_run": "Our DFT code, r²SCAN DFPT Γ-point phonons, permittivity and Born charges with their ground state (5 atoms, 256 k-points, 256-point k-mesh for the field's response in a reduced basis): 5.0 min on 4 vCPUs (Intel Xeon)"}, {"method": "r²SCAN", "program": "VASP 6.6.1", "structure_from": "r²SCAN", "calculation": "the dielectric response", "notes": ["VASP calculated the response to a field from finite fields, and the vibrations at Γ from displacements in r²SCAN, for the crystal as our DFT code relaxed it."], "values": {"electronic permittivity": 4.35}, "minus_measured": {"electronic permittivity": 0.05}}, {"method": "r²SCAN", "program": "our DFT code", "structure_from": "r²SCAN+rVV10", "calculation": "the dielectric response", "values": {"electronic permittivity": 4.31}, "minus_measured": {"electronic permittivity": 0.01}, "vCPU_hours": 0.18, "longest_run": "Our DFT code, r²SCAN DFPT permittivity and Born charges with their ground state (5 atoms, 256 k-points, 256-point k-mesh for the field's response in a reduced basis): 1.7 min on 4 vCPUs (Intel Xeon)"}, {"method": "r²SCAN", "program": "our DFT code", "structure_from": "r²SCAN+D4", "calculation": "the dielectric response", "values": {"electronic permittivity": 4.33}, "minus_measured": {"electronic permittivity": 0.03}, "vCPU_hours": 0.15, "longest_run": "Our DFT code, r²SCAN DFPT permittivity and Born charges with their ground state (5 atoms, 256 k-points, 256-point k-mesh for the field's response in a reduced basis): 1.8 min on 4 vCPUs (Intel Xeon)"}, {"method": "r²SCAN+D3", "program": "our DFT code", "structure_from": "r²SCAN+D3", "calculation": "the dielectric response", "values": {"electronic permittivity": 4.32}, "minus_measured": {"electronic permittivity": 0.02}, "vCPU_hours": 0.17, "longest_run": "Our DFT code, r²SCAN+D3 DFPT Γ-point phonons, permittivity and Born charges with their ground state (5 atoms, 256 k-points, 256-point k-mesh for the field's response in a reduced basis): 2.5 min on 4 vCPUs (Intel Xeon)"}], "hybrid functionals": [{"method": "B3LYP", "program": "our DFT code", "structure_from": "B3LYP", "calculation": "the dielectric response", "values": {"electronic permittivity": 4.18}, "minus_measured": {"electronic permittivity": -0.12}, "vCPU_hours": 1.1, "longest_run": "Our DFT code, B3LYP DFPT Γ-point phonons with their ground state (5 atoms, 256 k-points): 2.1 min on 16 vCPUs (Intel Xeon)"}, {"method": "HSE06", "program": "our DFT code", "structure_from": "HSE06", "calculation": "the dielectric response", "values": {"electronic permittivity": 4.1}, "minus_measured": {"electronic permittivity": -0.2}, "vCPU_hours": 0.83, "longest_run": "Our DFT code, HSE06 DFPT Γ-point phonons with their ground state (5 atoms, 256 k-points): 1.7 min on 16 vCPUs (Intel Xeon)"}, {"method": "HSE06+D3", "program": "our DFT code", "structure_from": "HSE06+D3", "calculation": "the dielectric response", "values": {"electronic permittivity": 4.05}, "minus_measured": {"electronic permittivity": -0.25}, "vCPU_hours": 0.85, "longest_run": "Our DFT code, HSE06+D3 DFPT Γ-point phonons with their ground state (5 atoms, 256 k-points): 2.0 min on 16 vCPUs (Intel Xeon)"}, {"method": "HSEsol", "program": "our DFT code", "structure_from": "HSEsol", "calculation": "the dielectric response", "values": {"electronic permittivity": 4.09}, "minus_measured": {"electronic permittivity": -0.21}, "vCPU_hours": 1.7, "longest_run": "Our DFT code, HSEsol DFPT Γ-point phonons with their ground state (5 atoms, 256 k-points): 5.0 min on 16 vCPUs (Intel Xeon)"}, {"method": "PBE0", "program": "our DFT code", "structure_from": "PBE0", "calculation": "the dielectric response", "values": {"electronic permittivity": 4.07}, "minus_measured": {"electronic permittivity": -0.23}, "vCPU_hours": 0.9, "longest_run": "Our DFT code, PBE0 DFPT Γ-point phonons with their ground state (5 atoms, 256 k-points): 2.2 min on 16 vCPUs (Intel Xeon)"}, {"method": "r²SCAN with independent particles and HSE06's gap", "program": "our DFT code", "structure_from": "r²SCAN", "calculation": "an absorption spectrum", "values": {"electronic permittivity": 4.01}, "minus_measured": {"electronic permittivity": -0.29}, "vCPU_hours": 0.052, "longest_run": "Our DFT code, r²SCAN single point with independent-particle optics (5 atoms, 256 k-points, 21 empty bands): 27 s on 4 vCPUs (Intel Xeon)"}, {"method": "r²SCAN0", "program": "our DFT code", "structure_from": "r²SCAN0", "calculation": "the dielectric response", "values": {"electronic permittivity": 3.85}, "minus_measured": {"electronic permittivity": -0.45}, "vCPU_hours": 0.88, "longest_run": "Our DFT code, r²SCAN0 DFPT Γ-point phonons with their ground state (5 atoms, 256 k-points): 2.2 min on 16 vCPUs (Intel Xeon)"}, {"method": "r²SCANh", "program": "our DFT code", "structure_from": "r²SCANh", "calculation": "the dielectric response", "values": {"electronic permittivity": 4.1}, "minus_measured": {"electronic permittivity": -0.2}, "vCPU_hours": 2.4, "longest_run": "Our DFT code, r²SCANh DFPT Γ-point phonons with their ground state (5 atoms, 256 k-points): 7.2 min on 16 vCPUs (Intel Xeon)"}]}, "without_a_value": [{"methods": ["the dielectric response, on BLYP in our DFT code"], "why": "Our set-up doesn't run it: A permittivity needs an insulator, and this crystal has no gap, or almost none. That goes by its ground state in BLYP, and not by the real crystal."}], "notes_on_the_results": {"notes_on_several_methods": [{"methods": ["LDA", "PBE", "PBEsol", "revPBE", "RPBE", "PBE+D3", "revPBE+D3"], "note": "The k-mesh may be coarse for the vibrations. It wasn't refined further, since a small error in their forces would change the static permittivity by under 4%."}]}}